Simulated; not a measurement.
{"formula": "Re3B", "space_group": "Cmcm", "property": "heat capacity and entropy", "units": {"heat capacity": "J/(K·mol of atoms)"}, "notes": ["A measured heat capacity is at constant pressure, and so tends to lie above one at constant volume. It also includes any share of the spins and of the conduction electrons.", "The starting structure is a measured one from the Crystallography Open Database, with 8 atoms in the primitive cell.", "This is the usual orthorhombic Re₃B. A monoclinic form has been made under high pressure, of which we have no coordinates.", "A method without structure_from relaxed the crystal itself. Its time sums all of its runs on this crystal, with any search of magnetic orders. A method with structure_from starts from that ground state, whose runs its time leaves out, and so does one with relaxed_again_from, which then relaxes the crystal by its own method. Runs on elements and free atoms, which many crystals share, are mostly left out too. Machines differ, so like runs' times can differ severalfold. K-points are counted before symmetry."], "measured": [{"quantity": "heat capacity", "value": 21.5, "conditions": "at 298 K, by microcalorimetry", "source": "Neun et al., Solid State Sciences, 2018"}], "calculated": {"learned potentials": [{"method": "PET-MAD, quasi-harmonic to first order, at constant pressure, on a structure that the potential relaxed and DFT didn't, at 300 K", "program": "the learned potential PET-MAD", "relaxed_again_from": "r²SCAN", "calculation": "quasi-harmonic phonons in a learned potential", "values": {"heat capacity": 22.0}, "minus_measured": {"heat capacity": 0.5}, "vCPU_hours": 0.2, "longest_run": "The learned potential PET-MAD, relaxation, and quasi-harmonic phonons in supercells (8-atom unit cell): 2.8 min on 4 vCPUs (AMD EPYC)"}, {"method": "PET-OMAD, quasi-harmonic to first order, at constant pressure, on a structure that the potential relaxed and DFT didn't, at 300 K", "program": "the learned potential PET-OMAD", "relaxed_again_from": "r²SCAN", "calculation": "quasi-harmonic phonons in a learned potential", "values": {"heat capacity": 21.7}, "minus_measured": {"heat capacity": 0.2}, "vCPU_hours": 0.14, "longest_run": "The learned potential PET-OMAD, relaxation, and quasi-harmonic phonons in supercells (8-atom unit cell): 2.0 min on 4 vCPUs (AMD EPYC)"}], "meta-GGAs": [{"method": "r²SCAN, quasi-harmonic to first order, at constant pressure, with the electrons' part, if any, at 300 K", "program": "The DFT code; the learned potential PET-OMAD; the learned potential PET-MAD; the learned potential PET-OMat", "structure_from": "r²SCAN", "calculation": "quasi-harmonic phonons", "notes": ["Learned potentials only chose its wavevectors and screened its stability."], "caution": "Some of these results are doubtful; see the notes after them.", "values": {"heat capacity": 22.1}, "minus_measured": {"heat capacity": 0.6}, "vCPU_hours": 10, "longest_run": "r²SCAN single point (24 atoms, 480 k-points): 91 s on 16 vCPUs (Intel Xeon)", "notes_on_the_results": {"notes": ["The crystal is stable throughout the zone in the learned potentials PET-OMAD and PET-MAD, on structures that the potentials relaxed and DFT didn't. But in the learned potential PET-OMat, which relaxes the structure in place of DFT, the crystal has an imaginary mode of 50i cm⁻¹ at rest or under a slight strain."]}}]}, "without_a_value": [{"methods": ["quasi-harmonic phonons (functional: PBEsol), on r²SCAN"], "why": "It ran, and gave no value of this that we count. Its report says: The expansion isn't settled, since in the learned potential PET-OMat, which relaxes the structure in place of DFT, the crystal has an imaginary mode of 50i cm⁻¹ at rest or under a slight strain, and in DFT a shear, with a strain of up to 2% and the atoms shifted by up to 0.09 Å in the way that the learned potential PET-MAD predicts, lowers its energy by only 1.6 meV per atom with nothing relaxed."}, {"methods": ["quasi-harmonic phonons in a learned potential (potential: PET-OMat), on r²SCAN"], "why": "It ran, and gave no value of this that we count. Its report says: Thermal expansion, quasi-harmonic to first order, in the learned potential PET-OMat, which learned PBE: not settled, since on a structure that the potential relaxed and DFT didn't, the crystal's phonons, averaged over its pulls and pushes, have an imaginary mode of 48i cm⁻¹ at q = (0.02, 0.95, 0.06), which has 97% of its kinetic energy on Re. It may be unstable, or turn so under a slight strain, but a potential can also invent such a mode."}]}